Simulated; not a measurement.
{"formula": "KBO2", "space_group": "R-3c", "property": "cell", "units": {"volume": "Å³ per atom", "a": "Å", "c": "Å"}, "notes": ["The measured volume is a single paper's, mostly at room temperature, and other papers' can differ from it by 1 or 2%.", "A calculated cell leaves out zero-point and thermal expansion, unless its method names them.", "The starting structure is a measured one from the Crystallography Open Database, with 24 atoms in the primitive cell.", "A method without structure_from relaxed the crystal itself. Its time sums all of its runs on this crystal, with any search of magnetic orders. A method with structure_from starts from that ground state, whose runs its time leaves out, and so does one with relaxed_again_from, which then relaxes the crystal by its own method. Runs on elements and free atoms, which many crystals share, are mostly left out too. Machines differ, so like runs' times can differ severalfold. K-points are counted before symmetry."], "measured": [{"quantity": "volume", "value": 14.38, "conditions": "at an unlisted temperature", "source": "Schneider and Carpenter, Acta Crystallographica B 26, 1189, 1970; COD 2106433"}, {"quantity": "a", "value": 12.76, "conditions": "at an unlisted temperature", "source": "Schneider and Carpenter, Acta Crystallographica B 26, 1189, 1970; COD 2106433"}, {"quantity": "c", "value": 7.34, "conditions": "at an unlisted temperature", "source": "Schneider and Carpenter, Acta Crystallographica B 26, 1189, 1970; COD 2106433"}], "calculated": {"learned potentials": [{"method": "MACE-MPA-0 (a learned potential that was trained on PBE), at its own relaxed structure and not DFT's", "program": "UPET 0.3.1; MACE 0.3.16; ASE 3.30", "calculation": "a look by learned potentials", "values": {"volume": 15.16}, "minus_measured": {"volume": 0.78}, "vCPU_hours": 0.41, "longest_run": "The learned potentials MACE-MPA-0, PET-MAD, PET-OMat and PET-OMATPES, relaxation in each (52 atoms): 86 s on 4 vCPUs (Intel Xeon)", "time_is_shared_with": ["PET-MAD", "PET-OMATPES", "PET-OMat"]}, {"method": "PET-MAD (a learned potential that was trained on r²SCAN), at its own relaxed structure and not DFT's", "program": "UPET 0.3.1; MACE 0.3.16; ASE 3.30", "calculation": "a look by learned potentials", "values": {"volume": 14.19}, "minus_measured": {"volume": -0.19}, "vCPU_hours": 0.41, "longest_run": "The learned potentials MACE-MPA-0, PET-MAD, PET-OMat and PET-OMATPES, relaxation in each (52 atoms): 86 s on 4 vCPUs (Intel Xeon)", "time_is_shared_with": ["PET-OMATPES", "PET-OMat", "MACE-MPA-0"]}, {"method": "PET-OMat (a learned potential that was trained on PBE), at its own relaxed structure and not DFT's", "program": "UPET 0.3.1; MACE 0.3.16; ASE 3.30", "calculation": "a look by learned potentials", "values": {"volume": 15.04}, "minus_measured": {"volume": 0.66}, "vCPU_hours": 0.41, "longest_run": "The learned potentials MACE-MPA-0, PET-MAD, PET-OMat and PET-OMATPES, relaxation in each (52 atoms): 86 s on 4 vCPUs (Intel Xeon)", "time_is_shared_with": ["PET-MAD", "PET-OMATPES", "MACE-MPA-0"]}, {"method": "PET-OMATPES (a learned potential that was trained on r²SCAN), at its own relaxed structure and not DFT's", "program": "UPET 0.3.1; MACE 0.3.16; ASE 3.30", "calculation": "a look by learned potentials", "values": {"volume": 14.12}, "minus_measured": {"volume": -0.26}, "vCPU_hours": 0.41, "longest_run": "The learned potentials MACE-MPA-0, PET-MAD, PET-OMat and PET-OMATPES, relaxation in each (52 atoms): 86 s on 4 vCPUs (Intel Xeon)", "time_is_shared_with": ["PET-MAD", "PET-OMat", "MACE-MPA-0"]}], "the local density approximation": [{"method": "LDA", "program": "our DFT code", "values": {"volume": 13.12, "a": 12.522, "c": 6.956}, "minus_measured": {"volume": -1.26, "a": -0.238, "c": -0.384}, "volume_above_measured_percent": -8.7, "vCPU_hours": 0.069, "longest_run": "Our DFT code, LDA relaxation (24 atoms, 28 k-points, 7 steps): 15 s on 4 vCPUs (AMD EPYC)"}], "GGAs": [{"method": "AM05", "program": "VASP 6.6.1", "values": {"volume": 14.69, "a": 12.786, "c": 7.471}, "minus_measured": {"volume": 0.31, "a": 0.026, "c": 0.131}, "volume_above_measured_percent": 2.2}, {"method": "BLYP", "program": "our DFT code", "values": {"volume": 15.52, "a": 12.943, "c": 7.701}, "minus_measured": {"volume": 1.14, "a": 0.183, "c": 0.361}, "volume_above_measured_percent": 7.9, "vCPU_hours": 0.1, "longest_run": "Our DFT code, BLYP relaxation (24 atoms, 28 k-points, 7 steps): 16 s on 4 vCPUs (AMD EPYC)"}, {"method": "PBE", "program": "VASP 6.6.1", "values": {"volume": 14.99, "a": 12.861, "c": 7.537}, "minus_measured": {"volume": 0.61, "a": 0.101, "c": 0.197}, "volume_above_measured_percent": 4.3}, {"method": "PBE", "program": "our DFT code", "values": {"volume": 15.05, "a": 12.868, "c": 7.555}, "minus_measured": {"volume": 0.67, "a": 0.108, "c": 0.215}, "volume_above_measured_percent": 4.7, "vCPU_hours": 0.084, "longest_run": "Our DFT code, PBE relaxation (24 atoms, 28 k-points, 10 steps): 19 s on 4 vCPUs (AMD EPYC)"}, {"method": "PBEsol", "program": "our DFT code", "values": {"volume": 14.14, "a": 12.713, "c": 7.273}, "minus_measured": {"volume": -0.24, "a": -0.047, "c": -0.067}, "volume_above_measured_percent": -1.6, "vCPU_hours": 0.07, "longest_run": "Our DFT code, PBEsol single point with band energies (24 atoms, 28 k-points, bands at 44 k-points): 16 s on 4 vCPUs (AMD EPYC)"}, {"method": "PBEsol", "program": "VASP 6.6.1", "values": {"volume": 14.13, "a": 12.719, "c": 7.263}, "minus_measured": {"volume": -0.25, "a": -0.041, "c": -0.077}, "volume_above_measured_percent": -1.7}, {"method": "revPBE", "program": "our DFT code", "values": {"volume": 16.13, "a": 13.042, "c": 7.886}, "minus_measured": {"volume": 1.75, "a": 0.282, "c": 0.546}, "volume_above_measured_percent": 12.2, "vCPU_hours": 0.096, "longest_run": "Our DFT code, revPBE relaxation (24 atoms, 28 k-points, 8 steps): 19 s on 4 vCPUs (AMD EPYC)"}, {"method": "RPBE", "program": "our DFT code", "values": {"volume": 16.35, "a": 13.087, "c": 7.936}, "minus_measured": {"volume": 1.97, "a": 0.327, "c": 0.596}, "volume_above_measured_percent": 13.7, "vCPU_hours": 0.097, "longest_run": "Our DFT code, RPBE relaxation (24 atoms, 28 k-points, 8 steps): 18 s on 4 vCPUs (AMD EPYC)"}], "GGAs with dispersion forces": [{"method": "BEEF-vdW", "program": "VASP 6.6.1", "values": {"volume": 15.25, "a": 12.984, "c": 7.523}, "minus_measured": {"volume": 0.87, "a": 0.224, "c": 0.183}, "volume_above_measured_percent": 6.1}, {"method": "optB86b-vdW", "program": "VASP 6.6.1", "values": {"volume": 14.04, "a": 12.799, "c": 7.124}, "minus_measured": {"volume": -0.34, "a": 0.039, "c": -0.216}, "volume_above_measured_percent": -2.4}, {"method": "optB88-vdW", "program": "VASP 6.6.1", "values": {"volume": 14.02, "a": 12.793, "c": 7.124}, "minus_measured": {"volume": -0.36, "a": 0.033, "c": -0.216}, "volume_above_measured_percent": -2.5}, {"method": "PBE+D3", "program": "our DFT code", "values": {"volume": 14.29, "a": 12.808, "c": 7.239}, "minus_measured": {"volume": -0.09, "a": 0.048, "c": -0.101}, "volume_above_measured_percent": -0.6, "vCPU_hours": 0.069, "longest_run": "Our DFT code, PBE+D3 single point with band energies (24 atoms, 28 k-points, bands at 44 k-points): 18 s on 4 vCPUs (AMD EPYC)"}, {"method": "rev-vdW-DF2", "program": "VASP 6.6.1", "values": {"volume": 14.11, "a": 12.795, "c": 7.168}, "minus_measured": {"volume": -0.27, "a": 0.035, "c": -0.172}, "volume_above_measured_percent": -1.8}, {"method": "revPBE+D3", "program": "our DFT code", "values": {"volume": 14.53, "a": 12.914, "c": 7.242}, "minus_measured": {"volume": 0.15, "a": 0.154, "c": -0.098}, "volume_above_measured_percent": 1.1, "vCPU_hours": 0.072, "longest_run": "Our DFT code, revPBE+D3 single point (24 atoms, 28 k-points, spin-polarised): 14 s on 4 vCPUs (AMD EPYC)"}, {"method": "rVV10", "program": "VASP 6.6.1", "values": {"volume": 14.08, "a": 12.79, "c": 7.155}, "minus_measured": {"volume": -0.3, "a": 0.03, "c": -0.185}, "volume_above_measured_percent": -2.1}, {"method": "vdW-DF-cx", "program": "VASP 6.6.1", "values": {"volume": 14.19, "a": 12.816, "c": 7.184}, "minus_measured": {"volume": -0.19, "a": 0.056, "c": -0.156}, "volume_above_measured_percent": -1.3}, {"method": "vdW-DF2", "program": "VASP 6.6.1", "values": {"volume": 14.73, "a": 12.926, "c": 7.331}, "minus_measured": {"volume": 0.35, "a": 0.166, "c": -0.009}, "volume_above_measured_percent": 2.5}, {"method": "vdW-DF3-opt2", "program": "VASP 6.6.1", "values": {"volume": 13.92, "a": 12.76, "c": 7.106}, "minus_measured": {"volume": -0.46, "a": 0.0, "c": -0.234}, "volume_above_measured_percent": -3.2}], "meta-GGAs": [{"method": "LAK", "program": "VASP 6.6.1", "values": {"volume": 13.93, "a": 12.72, "c": 7.159}, "minus_measured": {"volume": -0.45, "a": -0.04, "c": -0.181}, "volume_above_measured_percent": -3.1}, {"method": "MS2", "program": "VASP 6.6.1", "values": {"volume": 14.28, "a": 12.736, "c": 7.316}, "minus_measured": {"volume": -0.1, "a": -0.024, "c": -0.024}, "volume_above_measured_percent": -0.7}, {"method": "revTPSS", "program": "VASP 6.6.1", "values": {"volume": 14.7, "a": 12.802, "c": 7.457}, "minus_measured": {"volume": 0.32, "a": 0.042, "c": 0.117}, "volume_above_measured_percent": 2.3}, {"method": "r²SCAN", "program": "our DFT code", "values": {"volume": 14.17, "a": 12.755, "c": 7.241}, "minus_measured": {"volume": -0.21, "a": -0.005, "c": -0.099}, "volume_above_measured_percent": -1.4, "vCPU_hours": 0.099, "longest_run": "Our DFT code, r²SCAN relaxation (24 atoms, 28 k-points, 5 steps): 17 s on 4 vCPUs (AMD EPYC)"}, {"method": "r²SCAN", "program": "VASP 6.6.1", "values": {"volume": 14.14, "a": 12.746, "c": 7.236}, "minus_measured": {"volume": -0.24, "a": -0.014, "c": -0.104}, "volume_above_measured_percent": -1.6}, {"method": "r²SCAN", "program": "ABINIT 10.8.3", "values": {"volume": 14.22, "a": 12.768, "c": 7.253}, "minus_measured": {"volume": -0.16, "a": 0.008, "c": -0.087}, "volume_above_measured_percent": -1.1}, {"method": "r²SCAN+D3", "program": "our DFT code", "values": {"volume": 13.84, "a": 12.723, "c": 7.108}, "minus_measured": {"volume": -0.54, "a": -0.037, "c": -0.232}, "volume_above_measured_percent": -3.7, "vCPU_hours": 0.11, "longest_run": "Our DFT code, r²SCAN+D3 single point (24 atoms, 135 k-points): 19 s on 4 vCPUs (AMD EPYC)"}, {"method": "r²SCAN+D4", "program": "our DFT code", "values": {"volume": 13.96, "a": 12.737, "c": 7.153}, "minus_measured": {"volume": -0.42, "a": -0.023, "c": -0.187}, "volume_above_measured_percent": -2.9, "vCPU_hours": 0.098, "longest_run": "Our DFT code, r²SCAN+D4 single point (24 atoms, 108 k-points): 17 s on 4 vCPUs (AMD EPYC)"}, {"method": "r²SCAN+rVV10", "program": "our DFT code", "values": {"volume": 13.78, "a": 12.722, "c": 7.08}, "minus_measured": {"volume": -0.6, "a": -0.038, "c": -0.26}, "volume_above_measured_percent": -4.1, "vCPU_hours": 0.14, "longest_run": "Our DFT code, r²SCAN+rVV10 single point (24 atoms, 28 k-points, spin-polarised): 16 s on 4 vCPUs (AMD EPYC)"}, {"method": "SCAN", "program": "VASP 6.6.1", "values": {"volume": 13.95, "a": 12.722, "c": 7.167}, "minus_measured": {"volume": -0.43, "a": -0.038, "c": -0.173}, "volume_above_measured_percent": -2.9}], "hybrid functionals": [{"method": "B3LYP", "program": "our DFT code", "values": {"volume": 14.94, "a": 12.823, "c": 7.554}, "minus_measured": {"volume": 0.56, "a": 0.063, "c": 0.214}, "volume_above_measured_percent": 3.9, "vCPU_hours": 0.49, "longest_run": "Our DFT code, B3LYP relaxation (24 atoms, 3×3×3 k-mesh, 7 steps): 55 s on 16 vCPUs (AMD EPYC)"}, {"method": "HSE06", "program": "our DFT code", "values": {"volume": 14.62, "a": 12.779, "c": 7.441}, "minus_measured": {"volume": 0.24, "a": 0.019, "c": 0.101}, "volume_above_measured_percent": 1.7, "vCPU_hours": 0.42, "longest_run": "Our DFT code, HSE06 relaxation (24 atoms, 3×3×3 k-mesh, 6 steps): 44 s on 16 vCPUs (AMD EPYC)"}, {"method": "HSE06", "program": "VASP 6.6.1", "values": {"volume": 14.45, "a": 12.744, "c": 7.395}, "minus_measured": {"volume": 0.07, "a": -0.016, "c": 0.055}, "volume_above_measured_percent": 0.5}, {"method": "HSE06+D3", "program": "our DFT code", "values": {"volume": 13.76, "a": 12.695, "c": 7.1}, "minus_measured": {"volume": -0.62, "a": -0.065, "c": -0.24}, "volume_above_measured_percent": -4.3, "vCPU_hours": 0.73, "longest_run": "Our DFT code, HSE06+D3 relaxation (24 atoms, 3×3×3 k-mesh, 4 steps): 94 s on 16 vCPUs (Intel Xeon)"}, {"method": "HSEsol", "program": "our DFT code", "values": {"volume": 13.96, "a": 12.658, "c": 7.241}, "minus_measured": {"volume": -0.42, "a": -0.102, "c": -0.099}, "volume_above_measured_percent": -2.9, "vCPU_hours": 0.96, "longest_run": "Our DFT code, HSEsol relaxation (24 atoms, 3×3×3 k-mesh, 5 steps): 2.2 min on 16 vCPUs (AMD EPYC)"}, {"method": "PBE0", "program": "our DFT code", "values": {"volume": 14.59, "a": 12.774, "c": 7.434}, "minus_measured": {"volume": 0.21, "a": 0.014, "c": 0.094}, "volume_above_measured_percent": 1.5, "vCPU_hours": 0.45, "longest_run": "Our DFT code, PBE0 relaxation (24 atoms, 3×3×3 k-mesh, 6 steps): 47 s on 16 vCPUs (AMD EPYC)"}, {"method": "r²SCAN0", "program": "our DFT code", "values": {"volume": 14.01, "a": 12.699, "c": 7.225}, "minus_measured": {"volume": -0.37, "a": -0.061, "c": -0.115}, "volume_above_measured_percent": -2.5, "vCPU_hours": 0.38, "longest_run": "Our DFT code, r²SCAN0 relaxation (24 atoms, 3×3×3 k-mesh, 6 steps): 40 s on 16 vCPUs (AMD EPYC)"}, {"method": "r²SCANh", "program": "our DFT code", "values": {"volume": 14.12, "a": 12.733, "c": 7.239}, "minus_measured": {"volume": -0.26, "a": -0.027, "c": -0.101}, "volume_above_measured_percent": -1.8, "vCPU_hours": 0.4, "longest_run": "Our DFT code, r²SCANh relaxation (24 atoms, 3×3×3 k-mesh, 5 steps): 40 s on 16 vCPUs (AMD EPYC)"}]}, "without_a_value": [{"methods": ["r²SCAN-L in VASP"], "why": "Our set-up doesn't run it."}, {"methods": ["OFR2 in VASP"], "why": "Our set-up doesn't run it."}]}